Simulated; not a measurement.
{"formula": "PrNi", "space_group": "Cmcm", "property": "cell", "units": {"volume": "Å³ per atom", "a": "Å", "b": "Å", "c": "Å"}, "notes": ["The measured volume is a single paper's, mostly at room temperature, and other papers' can differ from it by 1 or 2%.", "A calculated cell leaves out zero-point and thermal expansion, unless its method names them.", "The starting structure is a measured one from the Crystallography Open Database, with 4 atoms in the primitive cell.", "Our PAW files hold the 4f electrons of Pr in the core, as those of a trivalent ion, so its 4f moments and levels are left out unless a method treats that shell by name.", "A method without structure_from relaxed the crystal itself. Its time sums all of its runs on this crystal, with any search of magnetic orders. A method with structure_from starts from that ground state, whose runs its time leaves out, and so does one with relaxed_again_from, which then relaxes the crystal by its own method. Runs on elements and free atoms, which many crystals share, are mostly left out too. Machines differ, so like runs' times can differ severalfold. K-points are counted before symmetry."], "measured": [{"quantity": "volume", "value": 22.06, "conditions": "at an unlisted temperature", "source": "Physical Review B 68, 134452, 2003; COD 1534001"}, {"quantity": "a", "value": 3.831, "conditions": "at an unlisted temperature", "source": "Physical Review B 68, 134452, 2003; COD 1534001"}, {"quantity": "b", "value": 10.543, "conditions": "at an unlisted temperature", "source": "Physical Review B 68, 134452, 2003; COD 1534001"}, {"quantity": "c", "value": 4.369, "conditions": "at an unlisted temperature", "source": "Physical Review B 68, 134452, 2003; COD 1534001"}], "calculated": {"learned potentials": [{"method": "MACE-MPA-0 (a learned potential that was trained on PBE), at its own relaxed structure and not DFT's", "program": "UPET 0.3.1; MACE 0.3.16; ASE 3.30", "calculation": "a look by learned potentials", "values": {"volume": 22.49}, "minus_measured": {"volume": 0.43}, "vCPU_hours": 0.4, "longest_run": "The learned potentials MACE-MPA-0 and PET-OMat, relaxation in each (24 atoms): 30 s on 4 vCPUs (AMD EPYC)", "time_is_shared_with": ["PET-OMat"]}, {"method": "PET-OMat (a learned potential that was trained on PBE), at its own relaxed structure and not DFT's", "program": "UPET 0.3.1; MACE 0.3.16; ASE 3.30", "calculation": "a look by learned potentials", "values": {"volume": 22.28}, "minus_measured": {"volume": 0.22}, "vCPU_hours": 0.4, "longest_run": "The learned potentials MACE-MPA-0 and PET-OMat, relaxation in each (24 atoms): 30 s on 4 vCPUs (AMD EPYC)", "time_is_shared_with": ["MACE-MPA-0"]}], "the local density approximation": [{"method": "LDA", "program": "our DFT code", "values": {"volume": 20.61, "a": 3.776, "b": 10.383, "c": 4.204}, "minus_measured": {"volume": -1.45, "a": -0.055, "b": -0.16, "c": -0.165}, "volume_above_measured_percent": -6.6, "vCPU_hours": 0.29, "longest_run": "Our DFT code, LDA relaxation (4 atoms, 2,560 k-points, 7 steps): 40 s on 16 vCPUs (Intel Xeon)"}], "GGAs": [{"method": "AM05", "program": "VASP 6.6.1", "values": {"volume": 21.36, "a": 3.802, "b": 10.546, "c": 4.262}, "minus_measured": {"volume": -0.7, "a": -0.029, "b": 0.003, "c": -0.107}, "volume_above_measured_percent": -3.2}, {"method": "BLYP", "program": "our DFT code", "values": {"volume": 23.79, "a": 3.946, "b": 10.899, "c": 4.425}, "minus_measured": {"volume": 1.73, "a": 0.115, "b": 0.356, "c": 0.056}, "volume_above_measured_percent": 7.9, "vCPU_hours": 0.29, "longest_run": "Our DFT code, BLYP relaxation (4 atoms, 2,160 k-points, 8 steps): 23 s on 16 vCPUs (AMD EPYC)"}, {"method": "PBE", "program": "VASP 6.6.1", "values": {"volume": 22.54, "a": 3.88, "b": 10.713, "c": 4.337}, "minus_measured": {"volume": 0.48, "a": 0.049, "b": 0.17, "c": -0.032}, "volume_above_measured_percent": 2.2}, {"method": "PBE", "program": "our DFT code", "values": {"volume": 22.64, "a": 3.892, "b": 10.749, "c": 4.33}, "minus_measured": {"volume": 0.58, "a": 0.061, "b": 0.206, "c": -0.039}, "volume_above_measured_percent": 2.6, "vCPU_hours": 0.36, "longest_run": "Our DFT code, PBE relaxation (4 atoms, 2,352 k-points, 9 steps): 25 s on 16 vCPUs (AMD EPYC)"}, {"method": "PBEsol", "program": "our DFT code", "values": {"volume": 21.39, "a": 3.818, "b": 10.529, "c": 4.257}, "minus_measured": {"volume": -0.67, "a": -0.013, "b": -0.014, "c": -0.112}, "volume_above_measured_percent": -3.0, "vCPU_hours": 0.29, "longest_run": "Our DFT code, PBEsol relaxation (4 atoms, 2,700 k-points, 7 steps): 21 s on 16 vCPUs (AMD EPYC)"}, {"method": "PBEsol", "program": "VASP 6.6.1", "values": {"volume": 21.27, "a": 3.805, "b": 10.508, "c": 4.255}, "minus_measured": {"volume": -0.79, "a": -0.026, "b": -0.035, "c": -0.114}, "volume_above_measured_percent": -3.6}, {"method": "revPBE", "program": "our DFT code", "values": {"volume": 23.24, "a": 3.924, "b": 10.873, "c": 4.358}, "minus_measured": {"volume": 1.18, "a": 0.093, "b": 0.33, "c": -0.011}, "volume_above_measured_percent": 5.4, "vCPU_hours": 0.4, "longest_run": "Our DFT code, revPBE relaxation (4 atoms, 2,160 k-points, 9 steps): 48 s on 16 vCPUs (Intel Xeon)"}, {"method": "RPBE", "program": "our DFT code", "values": {"volume": 23.48, "a": 3.936, "b": 10.919, "c": 4.369}, "minus_measured": {"volume": 1.42, "a": 0.105, "b": 0.376, "c": 0.0}, "volume_above_measured_percent": 6.4, "vCPU_hours": 0.35, "longest_run": "Our DFT code, RPBE relaxation (4 atoms, 2,160 k-points, 9 steps): 35 s on 16 vCPUs (AMD EPYC)"}], "GGAs with dispersion forces": [{"method": "BEEF-vdW", "program": "VASP 6.6.1", "values": {"volume": 22.92, "a": 3.879, "b": 10.726, "c": 4.407}, "minus_measured": {"volume": 0.86, "a": 0.048, "b": 0.183, "c": 0.038}, "volume_above_measured_percent": 3.9}, {"method": "optB86b-vdW", "program": "VASP 6.6.1", "values": {"volume": 21.78, "a": 3.829, "b": 10.552, "c": 4.313}, "minus_measured": {"volume": -0.28, "a": -0.002, "b": 0.009, "c": -0.056}, "volume_above_measured_percent": -1.3}, {"method": "optB88-vdW", "program": "VASP 6.6.1", "values": {"volume": 22.2, "a": 3.849, "b": 10.611, "c": 4.349}, "minus_measured": {"volume": 0.14, "a": 0.018, "b": 0.068, "c": -0.02}, "volume_above_measured_percent": 0.7}, {"method": "PBE+D3", "program": "our DFT code", "values": {"volume": 21.63, "a": 3.821, "b": 10.513, "c": 4.309}, "minus_measured": {"volume": -0.43, "a": -0.01, "b": -0.03, "c": -0.06}, "volume_above_measured_percent": -1.9, "vCPU_hours": 0.28, "longest_run": "Our DFT code, PBE+D3 relaxation (4 atoms, 2,700 k-points, 7 steps): 20 s on 16 vCPUs (AMD EPYC)"}, {"method": "rev-vdW-DF2", "program": "VASP 6.6.1", "values": {"volume": 21.88, "a": 3.834, "b": 10.572, "c": 4.319}, "minus_measured": {"volume": -0.18, "a": 0.003, "b": 0.029, "c": -0.05}, "volume_above_measured_percent": -0.8}, {"method": "revPBE+D3", "program": "our DFT code", "values": {"volume": 21.37, "a": 3.791, "b": 10.464, "c": 4.311}, "minus_measured": {"volume": -0.69, "a": -0.04, "b": -0.079, "c": -0.058}, "volume_above_measured_percent": -3.1, "vCPU_hours": 0.35, "longest_run": "Our DFT code, revPBE+D3 relaxation (4 atoms, 2,700 k-points, 7 steps): 34 s on 16 vCPUs (Intel Xeon)"}, {"method": "rVV10", "program": "VASP 6.6.1", "values": {"volume": 22.9, "a": 3.897, "b": 10.734, "c": 4.38}, "minus_measured": {"volume": 0.84, "a": 0.066, "b": 0.191, "c": 0.011}, "volume_above_measured_percent": 3.8}, {"method": "vdW-DF-cx", "program": "VASP 6.6.1", "values": {"volume": 21.4, "a": 3.803, "b": 10.513, "c": 4.281}, "minus_measured": {"volume": -0.66, "a": -0.028, "b": -0.03, "c": -0.088}, "volume_above_measured_percent": -3.0}, {"method": "vdW-DF2", "program": "VASP 6.6.1", "values": {"volume": 24.29, "a": 3.941, "b": 10.933, "c": 4.511}, "minus_measured": {"volume": 2.23, "a": 0.11, "b": 0.39, "c": 0.142}, "volume_above_measured_percent": 10.1}, {"method": "vdW-DF3-opt2", "program": "VASP 6.6.1", "values": {"volume": 21.74, "a": 3.824, "b": 10.538, "c": 4.316}, "minus_measured": {"volume": -0.32, "a": -0.007, "b": -0.005, "c": -0.053}, "volume_above_measured_percent": -1.4}], "meta-GGAs": [{"method": "LAK", "program": "VASP 6.6.1", "values": {"volume": 23.75, "a": 3.942, "b": 11.059, "c": 4.359}, "minus_measured": {"volume": 1.69, "a": 0.111, "b": 0.516, "c": -0.01}, "volume_above_measured_percent": 7.7}, {"method": "MS2", "program": "VASP 6.6.1", "values": {"volume": 21.33, "a": 3.802, "b": 10.538, "c": 4.258}, "minus_measured": {"volume": -0.73, "a": -0.029, "b": -0.005, "c": -0.111}, "volume_above_measured_percent": -3.3}, {"method": "OFR2", "program": "VASP 6.6.1", "values": {"volume": 21.61, "a": 3.833, "b": 10.601, "c": 4.255}, "minus_measured": {"volume": -0.45, "a": 0.002, "b": 0.058, "c": -0.114}, "volume_above_measured_percent": -2.0}, {"method": "revTPSS", "program": "VASP 6.6.1", "values": {"volume": 21.47, "a": 3.823, "b": 10.589, "c": 4.243}, "minus_measured": {"volume": -0.59, "a": -0.008, "b": 0.046, "c": -0.126}, "volume_above_measured_percent": -2.7}, {"method": "r²SCAN", "program": "our DFT code", "values": {"volume": 22.26, "a": 3.856, "b": 10.713, "c": 4.311}, "minus_measured": {"volume": 0.2, "a": 0.025, "b": 0.17, "c": -0.058}, "volume_above_measured_percent": 0.9, "vCPU_hours": 0.3, "longest_run": "Our DFT code, r²SCAN single point (8 atoms, 192 k-points, spin-polarised, light settings): 25 s on 4 vCPUs (AMD EPYC)"}, {"method": "r²SCAN", "program": "VASP 6.6.1", "values": {"volume": 22.17, "a": 3.848, "b": 10.688, "c": 4.313}, "minus_measured": {"volume": 0.11, "a": 0.017, "b": 0.145, "c": -0.056}, "volume_above_measured_percent": 0.5}, {"method": "r²SCAN+D3", "program": "our DFT code", "values": {"volume": 21.77, "a": 3.823, "b": 10.566, "c": 4.312}, "minus_measured": {"volume": -0.29, "a": -0.008, "b": 0.023, "c": -0.057}, "volume_above_measured_percent": -1.3, "vCPU_hours": 0.19, "longest_run": "Our DFT code, r²SCAN+D3 single point (8 atoms, 192 k-points, spin-polarised, light settings): 15 s on 4 vCPUs (AMD EPYC)"}, {"method": "r²SCAN+D4", "program": "our DFT code", "values": {"volume": 22.02, "a": 3.837, "b": 10.625, "c": 4.321}, "minus_measured": {"volume": -0.04, "a": 0.006, "b": 0.082, "c": -0.048}, "volume_above_measured_percent": -0.2, "vCPU_hours": 0.24, "longest_run": "Our DFT code, r²SCAN+D4 relaxation (4 atoms, 2,352 k-points, 7 steps): 25 s on 16 vCPUs (AMD EPYC)"}, {"method": "r²SCAN+rVV10", "program": "our DFT code", "values": {"volume": 21.85, "a": 3.831, "b": 10.598, "c": 4.305}, "minus_measured": {"volume": -0.21, "a": 0.0, "b": 0.055, "c": -0.064}, "volume_above_measured_percent": -1.0, "vCPU_hours": 0.3, "longest_run": "Our DFT code, r²SCAN+rVV10 relaxation (4 atoms, 2,700 k-points, 7 steps): 22 s on 16 vCPUs (Intel Xeon)"}, {"method": "r²SCAN-L", "program": "VASP 6.6.1", "caution": "Some of these results are doubtful; see the notes after them.", "values": {"volume": 22.76, "a": 3.904, "b": 10.79, "c": 4.322}, "minus_measured": {"volume": 0.7, "a": 0.073, "b": 0.247, "c": -0.047}, "volume_above_measured_percent": 3.2, "notes_on_the_results": {"notes": ["No lower state came from starting with parallel or opposed spins. But a rougher run with a net moment of 1 μB held in the primitive cell lay 35 meV per atom lower, so a state with moments probably lies lower."]}}], "hybrid functionals": [{"method": "B3LYP", "program": "our DFT code", "values": {"volume": 23.33, "a": 3.851, "b": 10.922, "c": 4.438}, "minus_measured": {"volume": 1.27, "a": 0.02, "b": 0.379, "c": 0.069}, "volume_above_measured_percent": 5.8, "vCPU_hours": 3.2, "longest_run": "Our DFT code, B3LYP relaxation (4 atoms, 288 k-points, 7 steps): 6.0 min on 16 vCPUs (Intel Xeon)"}, {"method": "HSE06", "program": "our DFT code", "values": {"volume": 22.28, "a": 3.772, "b": 10.654, "c": 4.435}, "minus_measured": {"volume": 0.22, "a": -0.059, "b": 0.111, "c": 0.066}, "volume_above_measured_percent": 1.0, "vCPU_hours": 4.6, "longest_run": "Our DFT code, HSE06 relaxation (4 atoms, 288 k-points, 8 steps): 12 min on 16 vCPUs (Intel Xeon)"}, {"method": "HSE06+D3", "program": "our DFT code", "values": {"volume": 20.79, "a": 3.7, "b": 10.256, "c": 4.382}, "minus_measured": {"volume": -1.27, "a": -0.131, "b": -0.287, "c": 0.013}, "volume_above_measured_percent": -5.8, "vCPU_hours": 2.9, "longest_run": "Our DFT code, HSE06+D3 relaxation (4 atoms, 288 k-points, 7 steps): 5.1 min on 16 vCPUs (AMD EPYC)"}, {"method": "HSEsol", "program": "our DFT code", "values": {"volume": 21.39, "a": 3.738, "b": 10.427, "c": 4.391}, "minus_measured": {"volume": -0.67, "a": -0.093, "b": -0.116, "c": 0.022}, "volume_above_measured_percent": -3.0, "vCPU_hours": 4.9, "longest_run": "Our DFT code, HSEsol relaxation (4 atoms, 288 k-points, 8 steps): 12 min on 16 vCPUs (Intel Xeon)"}, {"method": "PBE0", "program": "our DFT code", "values": {"volume": 22.35, "a": 3.764, "b": 10.79, "c": 4.402}, "minus_measured": {"volume": 0.29, "a": -0.067, "b": 0.247, "c": 0.033}, "volume_above_measured_percent": 1.3, "vCPU_hours": 7.3, "longest_run": "Our DFT code, PBE0 relaxation (4 atoms, 288 k-points, 8 steps): 19 min on 16 vCPUs (Intel Xeon)"}, {"method": "r²SCAN0", "program": "our DFT code", "values": {"volume": 22.2, "a": 3.748, "b": 10.788, "c": 4.393}, "minus_measured": {"volume": 0.14, "a": -0.083, "b": 0.245, "c": 0.024}, "volume_above_measured_percent": 0.6, "vCPU_hours": 5.1, "longest_run": "Our DFT code, r²SCAN0 relaxation (4 atoms, 288 k-points, 9 steps): 11 min on 16 vCPUs (Intel Xeon)"}, {"method": "r²SCANh", "program": "our DFT code", "values": {"volume": 22.18, "a": 3.77, "b": 10.745, "c": 4.379}, "minus_measured": {"volume": 0.12, "a": -0.061, "b": 0.202, "c": 0.01}, "volume_above_measured_percent": 0.5, "vCPU_hours": 3.5, "longest_run": "Our DFT code, r²SCANh relaxation (4 atoms, 288 k-points, 9 steps): 5.6 min on 16 vCPUs (AMD EPYC)"}]}, "without_a_value": [{"methods": ["r²SCAN in ABINIT"], "why": "Our set-up doesn't run it."}, {"methods": ["PBE+U in our DFT code"], "why": "Our set-up doesn't run it: PBE+U's Hubbard U and elements' energies were fitted to oxides, and don't hold in an alloy."}, {"methods": ["SCAN in VASP"], "why": "Our set-up doesn't run it."}]}